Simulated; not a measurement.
{"formula": "GaN", "space_group": "P6_3mc", "property": "permittivity and refractive index", "units": {}, "notes": ["An index that is measured with visible or near-infrared light lies above its long-wavelength limit, and the more so the nearer the light is to the gap.", "The starting structure is a calculated one from the Materials Project, with 4 atoms in the primitive cell.", "A method without structure_from relaxed the crystal itself. Its time sums all of its runs on this crystal, with any search of magnetic orders. A method with structure_from starts from that ground state, whose runs its time leaves out, and so does one with relaxed_again_from, which then relaxes the crystal by its own method. Runs on elements and free atoms, which many crystals share, are mostly left out too. Machines differ, so like runs' times can differ severalfold. K-points are counted before symmetry."], "caution": "Some of these results are doubtful; see the notes after them.", "measured": [{"quantity": "electronic permittivity in the basal plane", "value": 5.11, "conditions": "in the basal plane, at room temperature, by infrared reflectance, on a film", "source": "Chen et al., Proceedings of SPIE, 2008"}, {"quantity": "refractive index along c", "value": 2.342, "conditions": "for light of 1,064 nm polarised along c, by prism coupling, on a film", "source": "Sanford et al., Journal of Applied Physics, 2003"}, {"quantity": "refractive index in the basal plane", "value": 2.304, "conditions": "for light of 1,064 nm polarised in the basal plane, by prism coupling, on a film", "source": "Sanford et al., Journal of Applied Physics, 2003"}], "calculated": {"the local density approximation": [{"method": "LDA", "program": "our DFT code", "structure_from": "LDA", "calculation": "the dielectric response", "qualified_as": {"refractive index along c": "of the electrons alone, at long wavelengths; not at the measured wavelength", "refractive index in the basal plane": "of the electrons alone, at long wavelengths; not at the measured wavelength"}, "caution": "Some of these results are doubtful; see the notes after them.", "values": {"electronic permittivity in the basal plane": 5.63, "refractive index along c": 2.41, "refractive index in the basal plane": 2.37}, "minus_measured": {"electronic permittivity in the basal plane": 0.52}, "vCPU_hours": 0.059, "longest_run": "Our DFT code, LDA DFPT Γ-point phonons, permittivity and Born charges with their ground state (4 atoms, 486 k-points, 600-point k-mesh for the field's response in a reduced basis): 53 s on 4 vCPUs (Intel Xeon)"}], "GGAs": [{"method": "BLYP", "program": "our DFT code", "structure_from": "BLYP", "calculation": "the dielectric response", "qualified_as": {"refractive index along c": "of the electrons alone, at long wavelengths; not at the measured wavelength", "refractive index in the basal plane": "of the electrons alone, at long wavelengths; not at the measured wavelength"}, "caution": "Some of these results are doubtful; see the notes after them.", "values": {"electronic permittivity in the basal plane": 6.02, "refractive index along c": 2.49, "refractive index in the basal plane": 2.45}, "minus_measured": {"electronic permittivity in the basal plane": 0.91}, "vCPU_hours": 0.051, "longest_run": "Our DFT code, BLYP DFPT Γ-point phonons, permittivity and Born charges with their ground state (4 atoms, 320 k-points, 1,568-point k-mesh for the field's response in a reduced basis): 46 s on 4 vCPUs (Intel Xeon)"}, {"method": "PBE", "program": "our DFT code", "structure_from": "PBE", "calculation": "the dielectric response", "qualified_as": {"refractive index along c": "of the electrons alone, at long wavelengths; not at the measured wavelength", "refractive index in the basal plane": "of the electrons alone, at long wavelengths; not at the measured wavelength"}, "caution": "Some of these results are doubtful; see the notes after them.", "values": {"electronic permittivity in the basal plane": 5.95, "refractive index along c": 2.48, "refractive index in the basal plane": 2.44}, "minus_measured": {"electronic permittivity in the basal plane": 0.84}, "vCPU_hours": 0.11, "longest_run": "Our DFT code, PBE DFPT Γ-point phonons, permittivity and Born charges with their ground state (4 atoms, 405 k-points, 1,568-point k-mesh for the field's response in a reduced basis): 99 s on 4 vCPUs (Intel Xeon)"}, {"method": "PBEsol", "program": "our DFT code", "structure_from": "PBEsol", "calculation": "the dielectric response", "qualified_as": {"refractive index along c": "of the electrons alone, at long wavelengths; not at the measured wavelength", "refractive index in the basal plane": "of the electrons alone, at long wavelengths; not at the measured wavelength"}, "values": {"electronic permittivity in the basal plane": 5.84, "refractive index along c": 2.45, "refractive index in the basal plane": 2.42}, "minus_measured": {"electronic permittivity in the basal plane": 0.73}, "vCPU_hours": 0.046, "longest_run": "Our DFT code, PBEsol DFPT Γ-point phonons, permittivity and Born charges with their ground state (4 atoms, 486 k-points, 1,152-point k-mesh for the field's response in a reduced basis): 41 s on 4 vCPUs (Intel Xeon)"}, {"method": "PBEsol", "program": "our DFT code", "structure_from": "r²SCAN", "calculation": "the electrons' response", "qualified_as": {"electronic permittivity in the basal plane": "on the structure from r²SCAN", "refractive index along c": "on the structure from r²SCAN, of the electrons alone, at long wavelengths; not at the measured wavelength", "refractive index in the basal plane": "on the structure from r²SCAN, of the electrons alone, at long wavelengths; not at the measured wavelength"}, "values": {"electronic permittivity in the basal plane": 5.84, "refractive index along c": 2.45, "refractive index in the basal plane": 2.42}, "minus_measured": {"electronic permittivity in the basal plane": 0.73}, "vCPU_hours": 0.056, "longest_run": "Our DFT code, PBEsol DFPT permittivity and Born charges with their ground state (4 atoms, 486 k-points, 1,152-point k-mesh for the field's response in a reduced basis): 48 s on 4 vCPUs (Intel Xeon)"}, {"method": "revPBE", "program": "our DFT code", "structure_from": "revPBE", "calculation": "the dielectric response", "qualified_as": {"refractive index along c": "of the electrons alone, at long wavelengths; not at the measured wavelength", "refractive index in the basal plane": "of the electrons alone, at long wavelengths; not at the measured wavelength"}, "caution": "Some of these results are doubtful; see the notes after them.", "values": {"electronic permittivity in the basal plane": 6.03, "refractive index along c": 2.49, "refractive index in the basal plane": 2.46}, "minus_measured": {"electronic permittivity in the basal plane": 0.92}, "vCPU_hours": 0.047, "longest_run": "Our DFT code, revPBE DFPT Γ-point phonons, permittivity and Born charges with their ground state (4 atoms, 405 k-points, 1,568-point k-mesh for the field's response in a reduced basis): 42 s on 4 vCPUs (Intel Xeon)"}, {"method": "RPBE", "program": "our DFT code", "structure_from": "RPBE", "calculation": "the dielectric response", "qualified_as": {"refractive index along c": "of the electrons alone, at long wavelengths; not at the measured wavelength", "refractive index in the basal plane": "of the electrons alone, at long wavelengths; not at the measured wavelength"}, "caution": "Some of these results are doubtful; see the notes after them.", "values": {"electronic permittivity in the basal plane": 6.05, "refractive index along c": 2.5, "refractive index in the basal plane": 2.46}, "minus_measured": {"electronic permittivity in the basal plane": 0.94}, "vCPU_hours": 0.047, "longest_run": "Our DFT code, RPBE DFPT Γ-point phonons, permittivity and Born charges with their ground state (4 atoms, 405 k-points, 1,568-point k-mesh for the field's response in a reduced basis): 42 s on 4 vCPUs (Intel Xeon)"}], "GGAs with dispersion forces": [{"method": "PBE+D3", "program": "our DFT code", "structure_from": "PBE+D3", "calculation": "the dielectric response", "qualified_as": {"refractive index along c": "of the electrons alone, at long wavelengths; not at the measured wavelength", "refractive index in the basal plane": "of the electrons alone, at long wavelengths; not at the measured wavelength"}, "caution": "Some of these results are doubtful; see the notes after them.", "values": {"electronic permittivity in the basal plane": 5.83, "refractive index along c": 2.45, "refractive index in the basal plane": 2.41}, "minus_measured": {"electronic permittivity in the basal plane": 0.72}, "vCPU_hours": 0.041, "longest_run": "Our DFT code, PBE+D3 DFPT Γ-point phonons, permittivity and Born charges with their ground state (4 atoms, 405 k-points, 1,568-point k-mesh for the field's response in a reduced basis): 37 s on 4 vCPUs (Intel Xeon)"}, {"method": "revPBE+D3", "program": "our DFT code", "structure_from": "revPBE+D3", "calculation": "the dielectric response", "qualified_as": {"refractive index along c": "of the electrons alone, at long wavelengths; not at the measured wavelength", "refractive index in the basal plane": "of the electrons alone, at long wavelengths; not at the measured wavelength"}, "caution": "Some of these results are doubtful; see the notes after them.", "values": {"electronic permittivity in the basal plane": 5.78, "refractive index along c": 2.44, "refractive index in the basal plane": 2.4}, "minus_measured": {"electronic permittivity in the basal plane": 0.67}, "vCPU_hours": 0.04, "longest_run": "Our DFT code, revPBE+D3 DFPT Γ-point phonons, permittivity and Born charges with their ground state (4 atoms, 405 k-points, 1,152-point k-mesh for the field's response in a reduced basis): 36 s on 4 vCPUs (Intel Xeon)"}], "meta-GGAs": [{"method": "r²SCAN", "program": "our DFT code", "structure_from": "r²SCAN", "calculation": "the dielectric response", "qualified_as": {"refractive index along c": "of the electrons alone, at long wavelengths; not at the measured wavelength", "refractive index in the basal plane": "of the electrons alone, at long wavelengths; not at the measured wavelength"}, "values": {"electronic permittivity in the basal plane": 5.37, "refractive index along c": 2.35, "refractive index in the basal plane": 2.32}, "minus_measured": {"electronic permittivity in the basal plane": 0.26}, "vCPU_hours": 0.083, "longest_run": "Our DFT code, r²SCAN DFPT Γ-point phonons, permittivity and Born charges with their ground state (4 atoms, 486 k-points, 600-point k-mesh for the field's response in a reduced basis, 3,240-point k-mesh for the sum of the electric susceptibility): 75 s on 4 vCPUs (Intel Xeon)"}, {"method": "r²SCAN", "program": "VASP 6.6.1", "structure_from": "r²SCAN", "calculation": "the dielectric response", "qualified_as": {"refractive index along c": "of the electrons alone, at long wavelengths; not at the measured wavelength", "refractive index in the basal plane": "of the electrons alone, at long wavelengths; not at the measured wavelength"}, "notes": ["VASP calculated the response to a field from finite fields, and the vibrations at Γ from displacements in r²SCAN, for the crystal as our DFT code relaxed it."], "values": {"electronic permittivity in the basal plane": 5.34, "refractive index along c": 2.35, "refractive index in the basal plane": 2.31}, "minus_measured": {"electronic permittivity in the basal plane": 0.23}}, {"method": "r²SCAN", "program": "our DFT code", "structure_from": "r²SCAN+rVV10", "calculation": "the dielectric response", "qualified_as": {"refractive index along c": "of the electrons alone, at long wavelengths; not at the measured wavelength", "refractive index in the basal plane": "of the electrons alone, at long wavelengths; not at the measured wavelength"}, "values": {"electronic permittivity in the basal plane": 5.34, "refractive index along c": 2.35, "refractive index in the basal plane": 2.31}, "minus_measured": {"electronic permittivity in the basal plane": 0.23}, "vCPU_hours": 0.12, "longest_run": "Our DFT code, r²SCAN+rVV10 finite-difference Γ-point phonons with their ground state (4 atoms, 486 k-points): 56 s on 4 vCPUs (Intel Xeon)"}, {"method": "r²SCAN", "program": "our DFT code", "structure_from": "r²SCAN+D4", "calculation": "the dielectric response", "qualified_as": {"refractive index along c": "of the electrons alone, at long wavelengths; not at the measured wavelength", "refractive index in the basal plane": "of the electrons alone, at long wavelengths; not at the measured wavelength"}, "values": {"electronic permittivity in the basal plane": 5.33, "refractive index along c": 2.34, "refractive index in the basal plane": 2.31}, "minus_measured": {"electronic permittivity in the basal plane": 0.22}, "vCPU_hours": 0.077, "longest_run": "Our DFT code, r²SCAN DFPT permittivity and Born charges with their ground state (4 atoms, 486 k-points, 600-point k-mesh for the field's response in a reduced basis): 51 s on 4 vCPUs (Intel Xeon)"}, {"method": "r²SCAN with independent particles and r²SCAN's gap", "program": "our DFT code", "structure_from": "r²SCAN", "calculation": "an absorption spectrum", "qualified_as": {"electronic permittivity": "a mean over directions"}, "values": {"electronic permittivity": 5.37}, "vCPU_hours": 0.051, "longest_run": "Our DFT code, r²SCAN single point with independent-particle optics (4 atoms, 486 k-points, 12 empty bands): 40 s on 4 vCPUs (Intel Xeon)", "time_is_shared_with": ["r²SCAN with independent particles and r²SCAN's gap, at 589 nm", "r²SCAN with independent particles and r²SCAN's gap, at long wavelengths"]}, {"method": "r²SCAN with independent particles and r²SCAN's gap, at 589 nm", "program": "our DFT code", "structure_from": "r²SCAN", "calculation": "an absorption spectrum", "qualified_as": {"refractive index": "a mean over directions; not at the measured wavelength"}, "values": {"refractive index": 2.45}, "vCPU_hours": 0.051, "longest_run": "Our DFT code, r²SCAN single point with independent-particle optics (4 atoms, 486 k-points, 12 empty bands): 40 s on 4 vCPUs (Intel Xeon)", "time_is_shared_with": ["r²SCAN with independent particles and r²SCAN's gap", "r²SCAN with independent particles and r²SCAN's gap, at long wavelengths"]}, {"method": "r²SCAN with independent particles and r²SCAN's gap, at long wavelengths", "program": "our DFT code", "structure_from": "r²SCAN", "calculation": "an absorption spectrum", "qualified_as": {"refractive index": "a mean over directions; not at the measured wavelength"}, "values": {"refractive index": 2.32}, "vCPU_hours": 0.051, "longest_run": "Our DFT code, r²SCAN single point with independent-particle optics (4 atoms, 486 k-points, 12 empty bands): 40 s on 4 vCPUs (Intel Xeon)", "time_is_shared_with": ["r²SCAN with independent particles and r²SCAN's gap", "r²SCAN with independent particles and r²SCAN's gap, at 589 nm"]}, {"method": "r²SCAN+D3", "program": "our DFT code", "structure_from": "r²SCAN+D3", "calculation": "the dielectric response", "qualified_as": {"refractive index along c": "of the electrons alone, at long wavelengths; not at the measured wavelength", "refractive index in the basal plane": "of the electrons alone, at long wavelengths; not at the measured wavelength"}, "caution": "Some of these results are doubtful; see the notes after them.", "values": {"electronic permittivity in the basal plane": 5.33, "refractive index along c": 2.34, "refractive index in the basal plane": 2.31}, "minus_measured": {"electronic permittivity in the basal plane": 0.22}, "vCPU_hours": 0.078, "longest_run": "Our DFT code, r²SCAN+D3 DFPT Γ-point phonons, permittivity and Born charges with their ground state (4 atoms, 486 k-points, 600-point k-mesh for the field's response in a reduced basis): 70 s on 4 vCPUs (Intel Xeon)"}], "hybrid functionals": [{"method": "B3LYP", "program": "our DFT code", "structure_from": "B3LYP", "calculation": "the dielectric response", "qualified_as": {"refractive index along c": "of the electrons alone, at long wavelengths; not at the measured wavelength", "refractive index in the basal plane": "of the electrons alone, at long wavelengths; not at the measured wavelength"}, "caution": "Some of these results are doubtful; see the notes after them.", "values": {"electronic permittivity in the basal plane": 5.15, "refractive index along c": 2.3, "refractive index in the basal plane": 2.27}, "minus_measured": {"electronic permittivity in the basal plane": 0.04}, "vCPU_hours": 1.8, "longest_run": "Our DFT code, B3LYP DFPT Γ-point phonons with their ground state (4 atoms, 405 k-points): 3.4 min on 16 vCPUs (Intel Xeon)", "notes_on_the_results": {"notes": ["The field's k-mesh was a little too coarse. So the response is corrected by two thirds of the change that r²SCAN shows from that mesh to a converged one, since HSE06's electronic permittivity changed by about that share in our tests."]}}, {"method": "HSE06", "program": "our DFT code", "structure_from": "HSE06", "calculation": "the dielectric response", "qualified_as": {"refractive index along c": "of the electrons alone, at long wavelengths; not at the measured wavelength", "refractive index in the basal plane": "of the electrons alone, at long wavelengths; not at the measured wavelength"}, "values": {"electronic permittivity in the basal plane": 5.08, "refractive index along c": 2.28, "refractive index in the basal plane": 2.25}, "minus_measured": {"electronic permittivity in the basal plane": -0.03}, "vCPU_hours": 1.8, "longest_run": "Our DFT code, HSE06 DFPT Γ-point phonons with their ground state (4 atoms, 486 k-points): 3.6 min on 16 vCPUs (Intel Xeon)"}, {"method": "HSE06", "program": "our DFT code", "structure_from": "r²SCAN", "calculation": "the electrons' response", "qualified_as": {"electronic permittivity in the basal plane": "on the structure from r²SCAN", "refractive index along c": "on the structure from r²SCAN, of the electrons alone, at long wavelengths; not at the measured wavelength", "refractive index in the basal plane": "on the structure from r²SCAN, of the electrons alone, at long wavelengths; not at the measured wavelength"}, "values": {"electronic permittivity in the basal plane": 5.08, "refractive index along c": 2.29, "refractive index in the basal plane": 2.25}, "minus_measured": {"electronic permittivity in the basal plane": -0.03}, "vCPU_hours": 0.43, "longest_run": "Our DFT code, HSE06 DFPT permittivity and Born charges with their ground state (4 atoms, 144 k-points, 600-point k-mesh for the field's response in a reduced basis, 48-point k-mesh for the exact exchange in that response): 67 s on 16 vCPUs (Intel Xeon)"}, {"method": "HSE06+D3", "program": "our DFT code", "structure_from": "HSE06+D3", "calculation": "the dielectric response", "qualified_as": {"refractive index along c": "of the electrons alone, at long wavelengths; not at the measured wavelength", "refractive index in the basal plane": "of the electrons alone, at long wavelengths; not at the measured wavelength"}, "values": {"electronic permittivity in the basal plane": 5.01, "refractive index along c": 2.27, "refractive index in the basal plane": 2.24}, "minus_measured": {"electronic permittivity in the basal plane": -0.1}, "vCPU_hours": 0.81, "longest_run": "Our DFT code, HSE06+D3 DFPT Γ-point phonons with their ground state (4 atoms, 486 k-points): 90 s on 16 vCPUs (Intel Xeon)"}, {"method": "HSEsol", "program": "our DFT code", "structure_from": "HSEsol", "calculation": "the dielectric response", "qualified_as": {"refractive index along c": "of the electrons alone, at long wavelengths; not at the measured wavelength", "refractive index in the basal plane": "of the electrons alone, at long wavelengths; not at the measured wavelength"}, "values": {"electronic permittivity in the basal plane": 5.05, "refractive index along c": 2.28, "refractive index in the basal plane": 2.25}, "minus_measured": {"electronic permittivity in the basal plane": -0.06}, "vCPU_hours": 1.5, "longest_run": "Our DFT code, HSEsol DFPT Γ-point phonons with their ground state (4 atoms, 486 k-points): 4.0 min on 16 vCPUs (Intel Xeon)"}, {"method": "PBE0", "program": "our DFT code", "structure_from": "PBE0", "calculation": "the dielectric response", "qualified_as": {"refractive index along c": "of the electrons alone, at long wavelengths; not at the measured wavelength", "refractive index in the basal plane": "of the electrons alone, at long wavelengths; not at the measured wavelength"}, "values": {"electronic permittivity in the basal plane": 5.04, "refractive index along c": 2.28, "refractive index in the basal plane": 2.24}, "minus_measured": {"electronic permittivity in the basal plane": -0.07}, "vCPU_hours": 2.2, "longest_run": "Our DFT code, PBE0 DFPT Γ-point phonons with their ground state (4 atoms, 486 k-points): 5.2 min on 16 vCPUs (Intel Xeon)"}, {"method": "r²SCAN with independent particles and HSE06's gap", "program": "our DFT code", "structure_from": "r²SCAN", "calculation": "an absorption spectrum", "qualified_as": {"electronic permittivity": "a mean over directions"}, "values": {"electronic permittivity": 4.94}, "vCPU_hours": 0.068, "longest_run": "Our DFT code, r²SCAN single point with independent-particle optics (4 atoms, 486 k-points, 12 empty bands): 35 s on 4 vCPUs (Intel Xeon)", "time_is_shared_with": ["r²SCAN with independent particles and HSE06's gap, at 589 nm", "r²SCAN with independent particles and HSE06's gap, at long wavelengths"]}, {"method": "r²SCAN with independent particles and HSE06's gap, at 589 nm", "program": "our DFT code", "structure_from": "r²SCAN", "calculation": "an absorption spectrum", "qualified_as": {"refractive index": "a mean over directions; not at the measured wavelength"}, "values": {"refractive index": 2.29}, "vCPU_hours": 0.068, "longest_run": "Our DFT code, r²SCAN single point with independent-particle optics (4 atoms, 486 k-points, 12 empty bands): 35 s on 4 vCPUs (Intel Xeon)", "time_is_shared_with": ["r²SCAN with independent particles and HSE06's gap", "r²SCAN with independent particles and HSE06's gap, at long wavelengths"]}, {"method": "r²SCAN with independent particles and HSE06's gap, at long wavelengths", "program": "our DFT code", "structure_from": "r²SCAN", "calculation": "an absorption spectrum", "qualified_as": {"refractive index": "a mean over directions; not at the measured wavelength"}, "values": {"refractive index": 2.22}, "vCPU_hours": 0.068, "longest_run": "Our DFT code, r²SCAN single point with independent-particle optics (4 atoms, 486 k-points, 12 empty bands): 35 s on 4 vCPUs (Intel Xeon)", "time_is_shared_with": ["r²SCAN with independent particles and HSE06's gap", "r²SCAN with independent particles and HSE06's gap, at 589 nm"]}, {"method": "r²SCAN0", "program": "our DFT code", "structure_from": "r²SCAN0", "calculation": "the dielectric response", "qualified_as": {"refractive index along c": "of the electrons alone, at long wavelengths; not at the measured wavelength", "refractive index in the basal plane": "of the electrons alone, at long wavelengths; not at the measured wavelength"}, "values": {"electronic permittivity in the basal plane": 4.82, "refractive index along c": 2.23, "refractive index in the basal plane": 2.2}, "minus_measured": {"electronic permittivity in the basal plane": -0.29}, "vCPU_hours": 3.1, "longest_run": "Our DFT code, r²SCAN0 DFPT Γ-point phonons with their ground state (4 atoms, 486 k-points): 9.6 min on 16 vCPUs (Intel Xeon)"}, {"method": "r²SCANh", "program": "our DFT code", "structure_from": "r²SCANh", "calculation": "the dielectric response", "qualified_as": {"refractive index along c": "of the electrons alone, at long wavelengths; not at the measured wavelength", "refractive index in the basal plane": "of the electrons alone, at long wavelengths; not at the measured wavelength"}, "caution": "Some of these results are doubtful; see the notes after them.", "values": {"electronic permittivity in the basal plane": 5.12, "refractive index along c": 2.29, "refractive index in the basal plane": 2.26}, "minus_measured": {"electronic permittivity in the basal plane": 0.01}, "vCPU_hours": 2.9, "longest_run": "Our DFT code, r²SCANh DFPT Γ-point phonons with their ground state (4 atoms, 486 k-points): 6.5 min on 16 vCPUs (Intel Xeon)", "notes_on_the_results": {"notes": ["The field's k-mesh was a little too coarse. So the response is corrected by two thirds of the change that r²SCAN shows from that mesh to a converged one, since HSE06's electronic permittivity changed by about that share in our tests."]}}], "GW and the Bethe–Salpeter equation": [{"method": "r²SCAN with independent particles and G₀W₀'s gap", "program": "our DFT code", "structure_from": "r²SCAN", "calculation": "an absorption spectrum", "qualified_as": {"electronic permittivity": "a mean over directions"}, "values": {"electronic permittivity": 4.81}, "vCPU_hours": 1.4, "longest_run": "Our DFT code, G₀W₀@r²SCAN quasiparticle energies with their ground state (4 atoms, 18 k-points, 852 bands, 400 eV screening cutoff): 13 min on 4 vCPUs (Intel Xeon)", "time_is_shared_with": ["r²SCAN with independent particles and G₀W₀'s gap, at 589 nm", "r²SCAN with independent particles and G₀W₀'s gap, at long wavelengths"]}, {"method": "r²SCAN with independent particles and G₀W₀'s gap, at 589 nm", "program": "our DFT code", "structure_from": "r²SCAN", "calculation": "an absorption spectrum", "qualified_as": {"refractive index": "a mean over directions; not at the measured wavelength"}, "notes": ["A shift to G₀W₀'s gap, with no excitons to draw the absorption back down, tends to make the index and its dispersion too low, most where the gap is wide."], "values": {"refractive index": 2.25}, "vCPU_hours": 1.4, "longest_run": "Our DFT code, G₀W₀@r²SCAN quasiparticle energies with their ground state (4 atoms, 18 k-points, 852 bands, 400 eV screening cutoff): 13 min on 4 vCPUs (Intel Xeon)", "time_is_shared_with": ["r²SCAN with independent particles and G₀W₀'s gap", "r²SCAN with independent particles and G₀W₀'s gap, at long wavelengths"]}, {"method": "r²SCAN with independent particles and G₀W₀'s gap, at long wavelengths", "program": "our DFT code", "structure_from": "r²SCAN", "calculation": "an absorption spectrum", "qualified_as": {"refractive index": "a mean over directions; not at the measured wavelength"}, "notes": ["A shift to G₀W₀'s gap, with no excitons to draw the absorption back down, tends to make the index and its dispersion too low, most where the gap is wide."], "values": {"refractive index": 2.19}, "vCPU_hours": 1.4, "longest_run": "Our DFT code, G₀W₀@r²SCAN quasiparticle energies with their ground state (4 atoms, 18 k-points, 852 bands, 400 eV screening cutoff): 13 min on 4 vCPUs (Intel Xeon)", "time_is_shared_with": ["r²SCAN with independent particles and G₀W₀'s gap", "r²SCAN with independent particles and G₀W₀'s gap, at 589 nm"]}]}, "notes_on_the_results": {"notes_on_several_methods": [{"methods": ["LDA", "BLYP", "PBE", "PBEsol in our DFT code, on the structure from PBEsol", "revPBE", "RPBE", "PBE+D3", "revPBE+D3", "r²SCAN in our DFT code, on the structure from r²SCAN", "r²SCAN+D3"], "note": "The k-mesh may be coarse for the vibrations. It wasn't refined further, since a small error in their forces would change the static permittivity by under 4%."}]}}